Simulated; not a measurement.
{"formula": "GaTe", "space_group": "C2/m", "property": "optical phonons", "units": {"highest phonon at Γ without LO–TO splitting": "cm⁻¹"}, "notes": ["A measured frequency includes anharmonicity, which a harmonic one leaves out, and a mode that the measurement doesn't see can lie higher.", "The starting structure is a measured one from the Crystallography Open Database, with 12 atoms in the primitive cell.", "A method without structure_from relaxed the crystal itself. Its time sums all of its runs on this crystal, with any search of magnetic orders. A method with structure_from starts from that ground state, whose runs its time leaves out, and so does one with relaxed_again_from, which then relaxes the crystal by its own method. Runs on elements and free atoms, which many crystals share, are mostly left out too. Machines differ, so like runs' times can differ severalfold. K-points are counted before symmetry."], "notes_on_several_methods": [{"methods": ["B3LYP", "HSE06", "HSE06+D3", "HSEsol", "PBE0", "r²SCAN0", "r²SCANh"], "note": "The force constants come from a coarser k-mesh than usual, and are corrected by the change that r²SCAN shows between the two."}], "caution": "Some of these results are doubtful; see the notes after them.", "measured": [{"quantity": "highest zone-centre phonon that isn't an LO mode", "value": 284, "conditions": "at room temperature, by Raman spectroscopy, on a single crystal", "source": "Hoang et al., Scientific Reports, 2021"}], "calculated": {"learned potentials": [{"method": "PET-MAD, harmonic, on a structure that the potential relaxed and DFT didn't", "program": "the learned potential PET-MAD", "relaxed_again_from": "r²SCAN+rVV10", "calculation": "harmonic phonons in a learned potential", "notes": ["PET-MAD learned no dispersion forces, so the low modes that move whole layers, chains or molecules are unsure."], "values": {"highest phonon at Γ without LO–TO splitting": 290}, "minus_measured": {"highest phonon at Γ without LO–TO splitting": 6}, "vCPU_hours": 0.039, "longest_run": "phonopy, phonon spectrum and thermal properties from given force constants (12 atoms): 2 s on 4 vCPUs (Intel Xeon)"}, {"method": "PET-OMAD, harmonic, on a structure that the potential relaxed and DFT didn't", "program": "the learned potential PET-OMAD", "relaxed_again_from": "r²SCAN+rVV10", "calculation": "harmonic phonons in a learned potential", "notes": ["PET-OMAD learned no dispersion forces, so the low modes that move whole layers, chains or molecules are unsure."], "values": {"highest phonon at Γ without LO–TO splitting": 274}, "minus_measured": {"highest phonon at Γ without LO–TO splitting": -10}, "vCPU_hours": 0.03, "longest_run": "phonopy, phonon spectrum and thermal properties from given force constants (12 atoms): 3 s on 4 vCPUs (Intel Xeon)"}, {"method": "PET-OMat, harmonic, on a structure that the potential relaxed and DFT didn't", "program": "the learned potential PET-OMat", "relaxed_again_from": "r²SCAN+rVV10", "calculation": "harmonic phonons in a learned potential", "notes": ["PET-OMat learned no dispersion forces, so the low modes that move whole layers, chains or molecules are unsure."], "values": {"highest phonon at Γ without LO–TO splitting": 268}, "minus_measured": {"highest phonon at Γ without LO–TO splitting": -16}, "vCPU_hours": 0.03, "longest_run": "phonopy, phonon spectrum and thermal properties from given force constants (12 atoms): 2 s on 4 vCPUs (Intel Xeon)"}], "the local density approximation": [{"method": "LDA", "program": "our DFT code", "structure_from": "LDA", "calculation": "lattice dynamics at Γ", "values": {"highest phonon at Γ without LO–TO splitting": 283}, "minus_measured": {"highest phonon at Γ without LO–TO splitting": -1}, "vCPU_hours": 30, "longest_run": "Our DFT code, LDA DFPT Γ-point phonons with their ground state (12 atoms, 480 k-points): 96 min on 16 vCPUs (AMD EPYC)"}], "GGAs": [{"method": "AM05", "program": "VASP 6.6.1", "structure_from": "AM05", "calculation": "lattice dynamics at Γ", "caution": "Some of these results are doubtful; see the notes after them.", "values": {"highest phonon at Γ without LO–TO splitting": 279}, "minus_measured": {"highest phonon at Γ without LO–TO splitting": -5}}, {"method": "BLYP", "program": "our DFT code", "structure_from": "BLYP", "calculation": "lattice dynamics at Γ", "caution": "Some of these results are doubtful; see the notes after them.", "values": {"highest phonon at Γ without LO–TO splitting": 252}, "minus_measured": {"highest phonon at Γ without LO–TO splitting": -32}, "vCPU_hours": 24, "longest_run": "Our DFT code, BLYP DFPT Γ-point phonons with their ground state (12 atoms, 144 k-points): 55 min on 16 vCPUs (AMD EPYC)"}, {"method": "PBE", "program": "our DFT code", "structure_from": "PBE", "calculation": "lattice dynamics at Γ", "values": {"highest phonon at Γ without LO–TO splitting": 269}, "minus_measured": {"highest phonon at Γ without LO–TO splitting": -15}, "vCPU_hours": 9.5, "longest_run": "Our DFT code, PBE DFPT Γ-point phonons with their ground state (12 atoms, 240 k-points): 31 min on 16 vCPUs (Intel Xeon)"}, {"method": "PBEsol", "program": "our DFT code", "structure_from": "PBEsol", "calculation": "lattice dynamics at Γ", "values": {"highest phonon at Γ without LO–TO splitting": 278}, "minus_measured": {"highest phonon at Γ without LO–TO splitting": -6}, "vCPU_hours": 8.7, "longest_run": "Our DFT code, PBEsol DFPT Γ-point phonons with their ground state (12 atoms, 288 k-points): 29 min on 16 vCPUs (Intel Xeon)"}, {"method": "PBEsol, harmonic, on the crystal relaxed again in that", "program": "our DFT code", "relaxed_again_from": "r²SCAN+rVV10", "calculation": "harmonic phonons", "values": {"highest phonon at Γ without LO–TO splitting": 278}, "minus_measured": {"highest phonon at Γ without LO–TO splitting": -6}, "vCPU_hours": 45, "longest_run": "Our DFT code, PBEsol DFPT permittivity and Born charges with their ground state (12 atoms, 288 k-points, 3,200-point k-mesh for the field's response in a reduced basis): 12 min on 32 vCPUs (AMD EPYC)", "notes_on_the_results": {"notes": ["The crystal was first relaxed again in that method, from 30.45 to 29.87 Å³ per atom. That method has no dispersion forces, so the low modes that move whole layers, chains or molecules are unsure."]}}, {"method": "revPBE", "program": "our DFT code", "structure_from": "revPBE", "calculation": "lattice dynamics at Γ", "caution": "Some of these results are doubtful; see the notes after them.", "values": {"highest phonon at Γ without LO–TO splitting": 264}, "minus_measured": {"highest phonon at Γ without LO–TO splitting": -20}, "vCPU_hours": 25, "longest_run": "Our DFT code, revPBE DFPT Γ-point phonons with their ground state (12 atoms, 192 k-points): 62 min on 16 vCPUs (AMD EPYC)"}, {"method": "RPBE", "program": "our DFT code", "structure_from": "RPBE", "calculation": "lattice dynamics at Γ", "caution": "Some of these results are doubtful; see the notes after them.", "values": {"highest phonon at Γ without LO–TO splitting": 262}, "minus_measured": {"highest phonon at Γ without LO–TO splitting": -22}, "vCPU_hours": 14, "longest_run": "Our DFT code, RPBE DFPT Γ-point phonons with their ground state (12 atoms, 180 k-points): 28 min on 16 vCPUs (Intel Xeon)"}], "GGAs with dispersion forces": [{"method": "BEEF-vdW", "program": "VASP 6.6.1", "structure_from": "BEEF-vdW", "calculation": "lattice dynamics at Γ", "values": {"highest phonon at Γ without LO–TO splitting": 262}, "minus_measured": {"highest phonon at Γ without LO–TO splitting": -22}}, {"method": "optB86b-vdW", "program": "VASP 6.6.1", "structure_from": "optB86b-vdW", "calculation": "lattice dynamics at Γ", "values": {"highest phonon at Γ without LO–TO splitting": 271}, "minus_measured": {"highest phonon at Γ without LO–TO splitting": -13}}, {"method": "optB88-vdW", "program": "VASP 6.6.1", "structure_from": "optB88-vdW", "calculation": "lattice dynamics at Γ", "values": {"highest phonon at Γ without LO–TO splitting": 267}, "minus_measured": {"highest phonon at Γ without LO–TO splitting": -17}}, {"method": "PBE+D3", "program": "our DFT code", "structure_from": "PBE+D3", "calculation": "lattice dynamics at Γ", "values": {"highest phonon at Γ without LO–TO splitting": 277}, "minus_measured": {"highest phonon at Γ without LO–TO splitting": -7}, "vCPU_hours": 6.7, "longest_run": "Our DFT code, PBE+D3 DFPT Γ-point phonons with their ground state (12 atoms, 288 k-points): 20 min on 16 vCPUs (AMD EPYC)"}, {"method": "rev-vdW-DF2", "program": "VASP 6.6.1", "structure_from": "rev-vdW-DF2", "calculation": "lattice dynamics at Γ", "values": {"highest phonon at Γ without LO–TO splitting": 269}, "minus_measured": {"highest phonon at Γ without LO–TO splitting": -15}}, {"method": "revPBE+D3", "program": "our DFT code", "structure_from": "revPBE+D3", "calculation": "lattice dynamics at Γ", "values": {"highest phonon at Γ without LO–TO splitting": 282}, "minus_measured": {"highest phonon at Γ without LO–TO splitting": -2}, "vCPU_hours": 12, "longest_run": "Our DFT code, revPBE+D3 DFPT Γ-point phonons with their ground state (12 atoms, 288 k-points): 39 min on 16 vCPUs (Intel Xeon)"}, {"method": "rVV10", "program": "VASP 6.6.1", "structure_from": "rVV10", "calculation": "lattice dynamics at Γ", "values": {"highest phonon at Γ without LO–TO splitting": 261}, "minus_measured": {"highest phonon at Γ without LO–TO splitting": -23}}, {"method": "vdW-DF-cx", "program": "VASP 6.6.1", "structure_from": "vdW-DF-cx", "calculation": "lattice dynamics at Γ", "values": {"highest phonon at Γ without LO–TO splitting": 275}, "minus_measured": {"highest phonon at Γ without LO–TO splitting": -9}}, {"method": "vdW-DF2", "program": "VASP 6.6.1", "structure_from": "vdW-DF2", "calculation": "lattice dynamics at Γ", "values": {"highest phonon at Γ without LO–TO splitting": 241}, "minus_measured": {"highest phonon at Γ without LO–TO splitting": -43}}, {"method": "vdW-DF3-opt2", "program": "VASP 6.6.1", "structure_from": "vdW-DF3-opt2", "calculation": "lattice dynamics at Γ", "values": {"highest phonon at Γ without LO–TO splitting": 270}, "minus_measured": {"highest phonon at Γ without LO–TO splitting": -14}}], "meta-GGAs": [{"method": "LAK", "program": "VASP 6.6.1", "structure_from": "LAK", "calculation": "lattice dynamics at Γ", "values": {"highest phonon at Γ without LO–TO splitting": 271}, "minus_measured": {"highest phonon at Γ without LO–TO splitting": -13}}, {"method": "MS2", "program": "VASP 6.6.1", "structure_from": "MS2", "calculation": "lattice dynamics at Γ", "values": {"highest phonon at Γ without LO–TO splitting": 281}, "minus_measured": {"highest phonon at Γ without LO–TO splitting": -3}}, {"method": "OFR2", "program": "VASP 6.6.1", "structure_from": "OFR2", "calculation": "lattice dynamics at Γ", "values": {"highest phonon at Γ without LO–TO splitting": 283}, "minus_measured": {"highest phonon at Γ without LO–TO splitting": -1}}, {"method": "revTPSS", "program": "VASP 6.6.1", "structure_from": "revTPSS", "calculation": "lattice dynamics at Γ", "values": {"highest phonon at Γ without LO–TO splitting": 280}, "minus_measured": {"highest phonon at Γ without LO–TO splitting": -4}}, {"method": "r²SCAN", "program": "our DFT code", "structure_from": "r²SCAN", "calculation": "lattice dynamics at Γ", "values": {"highest phonon at Γ without LO–TO splitting": 283}, "minus_measured": {"highest phonon at Γ without LO–TO splitting": -1}, "vCPU_hours": 9.9, "longest_run": "Our DFT code, r²SCAN DFPT Γ-point phonons with their ground state (12 atoms, 60 k-points): 37 min on 16 vCPUs (Intel Xeon)"}, {"method": "r²SCAN+D3", "program": "our DFT code", "structure_from": "r²SCAN+D3", "calculation": "lattice dynamics at Γ", "values": {"highest phonon at Γ without LO–TO splitting": 286}, "minus_measured": {"highest phonon at Γ without LO–TO splitting": 2}, "vCPU_hours": 31, "longest_run": "Our DFT code, r²SCAN+D3 DFPT Γ-point phonons with their ground state (12 atoms, 288 k-points): 88 min on 16 vCPUs (AMD EPYC)"}, {"method": "r²SCAN+D4", "program": "our DFT code", "structure_from": "r²SCAN+D4", "calculation": "lattice dynamics at Γ", "values": {"highest phonon at Γ without LO–TO splitting": 285}, "minus_measured": {"highest phonon at Γ without LO–TO splitting": 1}, "vCPU_hours": 8.1, "longest_run": "Our DFT code, r²SCAN+D4 finite-difference Γ-point phonons with their ground state (12 atoms, 288 k-points): 22 min on 16 vCPUs (Intel Xeon)"}, {"method": "r²SCAN+rVV10", "program": "our DFT code", "structure_from": "r²SCAN+rVV10", "calculation": "lattice dynamics at Γ", "values": {"highest phonon at Γ without LO–TO splitting": 285}, "minus_measured": {"highest phonon at Γ without LO–TO splitting": 1}, "vCPU_hours": 13, "longest_run": "Our DFT code, r²SCAN+rVV10 finite-difference Γ-point phonons with their ground state (12 atoms, 288 k-points): 40 min on 16 vCPUs (Intel Xeon)"}, {"method": "r²SCAN+rVV10, harmonic", "program": "our DFT code", "structure_from": "r²SCAN+rVV10", "calculation": "harmonic phonons", "values": {"highest phonon at Γ without LO–TO splitting": 285}, "minus_measured": {"highest phonon at Γ without LO–TO splitting": 1}, "vCPU_hours": 87, "longest_run": "Our DFT code, r²SCAN DFPT permittivity and Born charges with their ground state (12 atoms, 60 k-points, 576-point k-mesh for the field's response in a reduced basis): 11 min on 16 vCPUs (Intel Xeon)"}], "hybrid functionals": [{"method": "B3LYP", "program": "our DFT code", "structure_from": "B3LYP", "calculation": "lattice dynamics at Γ", "caution": "Some of these results are doubtful; see the notes after them.", "values": {"highest phonon at Γ without LO–TO splitting": 271}, "minus_measured": {"highest phonon at Γ without LO–TO splitting": -13}, "vCPU_hours": 24, "longest_run": "Our DFT code, B3LYP DFPT Γ-point phonons with their ground state (12 atoms, 12 k-points): 34 min on 32 vCPUs (AMD EPYC)"}, {"method": "HSE06", "program": "our DFT code", "structure_from": "HSE06", "calculation": "lattice dynamics at Γ", "values": {"highest phonon at Γ without LO–TO splitting": 284}, "minus_measured": {"highest phonon at Γ without LO–TO splitting": 0}, "vCPU_hours": 24, "longest_run": "Our DFT code, HSE06 DFPT Γ-point phonons with their ground state (12 atoms, 15 k-points): 31 min on 32 vCPUs (Intel Xeon)"}, {"method": "HSE06+D3", "program": "our DFT code", "structure_from": "HSE06+D3", "calculation": "lattice dynamics at Γ", "values": {"highest phonon at Γ without LO–TO splitting": 294}, "minus_measured": {"highest phonon at Γ without LO–TO splitting": 10}, "vCPU_hours": 24, "longest_run": "Our DFT code, HSE06+D3 DFPT Γ-point phonons with their ground state (12 atoms, 15 k-points): 52 min on 16 vCPUs (AMD EPYC)"}, {"method": "HSEsol", "program": "our DFT code", "structure_from": "HSEsol", "calculation": "lattice dynamics at Γ", "values": {"highest phonon at Γ without LO–TO splitting": 290}, "minus_measured": {"highest phonon at Γ without LO–TO splitting": 6}, "vCPU_hours": 21, "longest_run": "Our DFT code, HSEsol DFPT Γ-point phonons with their ground state (12 atoms, 15 k-points): 36 min on 16 vCPUs (Intel Xeon)"}, {"method": "PBE0", "program": "our DFT code", "structure_from": "PBE0", "calculation": "lattice dynamics at Γ", "values": {"highest phonon at Γ without LO–TO splitting": 286}, "minus_measured": {"highest phonon at Γ without LO–TO splitting": 2}, "vCPU_hours": 32, "longest_run": "Our DFT code, r²SCAN DFPT Γ-point phonons with their ground state (12 atoms, 60 k-points): 38 min on 16 vCPUs (Intel Xeon)"}, {"method": "r²SCAN0", "program": "our DFT code", "structure_from": "r²SCAN0", "calculation": "lattice dynamics at Γ", "values": {"highest phonon at Γ without LO–TO splitting": 293}, "minus_measured": {"highest phonon at Γ without LO–TO splitting": 9}, "vCPU_hours": 28, "longest_run": "Our DFT code, r²SCAN0 DFPT Γ-point phonons with their ground state (12 atoms, 15 k-points): 33 min on 32 vCPUs (AMD EPYC)"}, {"method": "r²SCANh", "program": "our DFT code", "structure_from": "r²SCANh", "calculation": "lattice dynamics at Γ", "values": {"highest phonon at Γ without LO–TO splitting": 287}, "minus_measured": {"highest phonon at Γ without LO–TO splitting": 3}, "vCPU_hours": 20, "longest_run": "Our DFT code, r²SCANh DFPT Γ-point phonons with their ground state (12 atoms, 15 k-points): 29 min on 32 vCPUs (AMD EPYC)"}]}, "without_a_value": [{"methods": ["lattice dynamics at Γ, on SCAN in VASP"], "why": "It gave no result. The electrons did not reach self-consistency in VASP."}, {"methods": ["lattice dynamics at Γ, on r²SCAN-L in VASP"], "why": "Our set-up doesn't run it: It has no ground state to start from. The electrons did not reach self-consistency."}], "notes_on_the_results": {"notes_on_several_methods": [{"methods": ["AM05", "BLYP", "revPBE", "RPBE", "B3LYP"], "note": "Its relaxation moved far from the starting structure, so its bonding may differ from the real crystal's."}, {"methods": ["AM05", "BLYP", "revPBE", "RPBE", "B3LYP"], "note": "Its layers, chains or molecules are all but unbound in this functional, so its volume probably depends on where the relaxation stopped."}]}}